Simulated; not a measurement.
{"formula": "CdS", "space_group": "F-43m", "property": "cell", "units": {"volume": "Å³ per atom", "a": "Å"}, "notes": ["The measured volume is a single paper's, mostly at room temperature, and other papers' can differ from it by 1 or 2%.", "A calculated cell leaves out zero-point and thermal expansion, unless its method names them.", "The starting structure is a measured one from the Crystallography Open Database, with 2 atoms in the primitive cell.", "A method without structure_from relaxed the crystal itself. Its time sums all of its runs on this crystal, with any search of magnetic orders. A method with structure_from starts from that ground state, whose runs its time leaves out, and so does one with relaxed_again_from, which then relaxes the crystal by its own method. Runs on elements and free atoms, which many crystals share, are mostly left out too. Machines differ, so like runs' times can differ severalfold. K-points are counted before symmetry."], "measured": [{"quantity": "volume", "value": 24.52, "conditions": "at an unlisted temperature", "source": "Angewandte Chemie (German Edition) 46, 538, 1933; COD 1011251", "remark": "Cells that old were often given in kX units, and so may be 0.2% too short."}, {"quantity": "a", "value": 5.81, "conditions": "at an unlisted temperature", "source": "Angewandte Chemie (German Edition) 46, 538, 1933; COD 1011251"}], "calculated": {"the local density approximation": [{"method": "LDA", "program": "our DFT code", "values": {"volume": 23.86, "a": 5.758}, "minus_measured": {"volume": -0.66, "a": -0.052}, "volume_above_measured_percent": -2.7, "vCPU_hours": 0.02, "longest_run": "Our DFT code, LDA relaxation (2 atoms, 7×7×7 k-mesh, 3 steps): 4 s on 4 vCPUs (Intel Xeon)"}], "GGAs": [{"method": "AM05", "program": "VASP 6.6.1", "values": {"volume": 24.94, "a": 5.844}, "minus_measured": {"volume": 0.42, "a": 0.034}, "volume_above_measured_percent": 1.7}, {"method": "BLYP", "program": "our DFT code", "values": {"volume": 27.52, "a": 6.038}, "minus_measured": {"volume": 3.0, "a": 0.228}, "volume_above_measured_percent": 12.2, "vCPU_hours": 0.031, "longest_run": "Our DFT code, BLYP relaxation (2 atoms, 6×6×6 k-mesh, 6 steps): 8 s on 4 vCPUs (Intel Xeon)"}, {"method": "PBE", "program": "our DFT code", "values": {"volume": 26.02, "a": 5.927}, "minus_measured": {"volume": 1.5, "a": 0.117}, "volume_above_measured_percent": 6.1, "vCPU_hours": 0.016, "longest_run": "Our DFT code, PBE single point (2 atoms, 6×6×6 k-mesh, spin-polarised): 4 s on 4 vCPUs (Intel Xeon)"}, {"method": "PBEsol", "program": "our DFT code", "values": {"volume": 24.7, "a": 5.824}, "minus_measured": {"volume": 0.18, "a": 0.014}, "volume_above_measured_percent": 0.7, "vCPU_hours": 0.016, "longest_run": "Our DFT code, PBEsol relaxation (2 atoms, 7×7×7 k-mesh, 3 steps): 4 s on 4 vCPUs (Intel Xeon)"}, {"method": "revPBE", "program": "our DFT code", "values": {"volume": 26.79, "a": 5.985}, "minus_measured": {"volume": 2.27, "a": 0.175}, "volume_above_measured_percent": 9.3, "vCPU_hours": 0.018, "longest_run": "Our DFT code, revPBE relaxation (2 atoms, 6×6×6 k-mesh, 4 steps): 5 s on 4 vCPUs (Intel Xeon)"}, {"method": "RPBE", "program": "our DFT code", "values": {"volume": 27.1, "a": 6.008}, "minus_measured": {"volume": 2.58, "a": 0.198}, "volume_above_measured_percent": 10.6, "vCPU_hours": 0.019, "longest_run": "Our DFT code, RPBE relaxation (2 atoms, 6×6×6 k-mesh, 6 steps): 7 s on 4 vCPUs (Intel Xeon)"}, {"method": "PBEsol, at 300 K with vibrations, on the crystal relaxed again in that", "program": "Our DFT code; the learned potential PET-OMAD; the learned potential PET-MAD; the learned potential PET-OMat", "relaxed_again_from": "r²SCAN", "calculation": "quasi-harmonic phonons", "notes": ["Learned potentials only chose its wavevectors and screened its stability."], "values": {"volume": 24.83}, "details": {"volume": "and 24.70 without them"}, "minus_measured": {"volume": 0.31}, "vCPU_hours": 1.9, "longest_run": "Our DFT code, PBEsol single point (12 atoms, 96 k-points, 528 eV cutoff): 67 s on 4 vCPUs (Intel Xeon)"}], "GGAs with dispersion forces": [{"method": "BEEF-vdW", "program": "VASP 6.6.1", "values": {"volume": 26.55, "a": 5.967}, "minus_measured": {"volume": 2.03, "a": 0.157}, "volume_above_measured_percent": 8.3}, {"method": "optB86b-vdW", "program": "VASP 6.6.1", "values": {"volume": 25.23, "a": 5.866}, "minus_measured": {"volume": 0.71, "a": 0.056}, "volume_above_measured_percent": 2.9}, {"method": "optB88-vdW", "program": "VASP 6.6.1", "values": {"volume": 25.72, "a": 5.904}, "minus_measured": {"volume": 1.2, "a": 0.094}, "volume_above_measured_percent": 4.9}, {"method": "PBE+D3", "program": "our DFT code", "values": {"volume": 25.07, "a": 5.853}, "minus_measured": {"volume": 0.55, "a": 0.043}, "volume_above_measured_percent": 2.3, "vCPU_hours": 0.013, "longest_run": "Our DFT code, PBE+D3 single point (2 atoms, 6×6×6 k-mesh, spin-polarised): 3 s on 4 vCPUs (Intel Xeon)"}, {"method": "rev-vdW-DF2", "program": "VASP 6.6.1", "values": {"volume": 25.4, "a": 5.879}, "minus_measured": {"volume": 0.88, "a": 0.069}, "volume_above_measured_percent": 3.6}, {"method": "revPBE+D3", "program": "our DFT code", "values": {"volume": 24.84, "a": 5.835}, "minus_measured": {"volume": 0.32, "a": 0.025}, "volume_above_measured_percent": 1.3, "vCPU_hours": 0.017, "longest_run": "Our DFT code, revPBE+D3 relaxation (2 atoms, 6×6×6 k-mesh, 4 steps): 5 s on 4 vCPUs (Intel Xeon)"}, {"method": "rVV10", "program": "VASP 6.6.1", "values": {"volume": 26.13, "a": 5.935}, "minus_measured": {"volume": 1.61, "a": 0.125}, "volume_above_measured_percent": 6.6}, {"method": "vdW-DF-cx", "program": "VASP 6.6.1", "values": {"volume": 24.94, "a": 5.843}, "minus_measured": {"volume": 0.42, "a": 0.033}, "volume_above_measured_percent": 1.7}, {"method": "vdW-DF2", "program": "VASP 6.6.1", "values": {"volume": 27.92, "a": 6.068}, "minus_measured": {"volume": 3.4, "a": 0.258}, "volume_above_measured_percent": 13.9}, {"method": "vdW-DF3-opt2", "program": "VASP 6.6.1", "values": {"volume": 25.23, "a": 5.866}, "minus_measured": {"volume": 0.71, "a": 0.056}, "volume_above_measured_percent": 2.9}], "meta-GGAs": [{"method": "LAK", "program": "VASP 6.6.1", "values": {"volume": 26.48, "a": 5.961}, "minus_measured": {"volume": 1.96, "a": 0.151}, "volume_above_measured_percent": 8.0}, {"method": "MS2", "program": "VASP 6.6.1", "values": {"volume": 25.25, "a": 5.867}, "minus_measured": {"volume": 0.73, "a": 0.057}, "volume_above_measured_percent": 3.0}, {"method": "OFR2", "program": "VASP 6.6.1", "values": {"volume": 24.85, "a": 5.836}, "minus_measured": {"volume": 0.33, "a": 0.026}, "volume_above_measured_percent": 1.4}, {"method": "revTPSS", "program": "VASP 6.6.1", "values": {"volume": 25.64, "a": 5.898}, "minus_measured": {"volume": 1.12, "a": 0.088}, "volume_above_measured_percent": 4.6}, {"method": "r²SCAN", "program": "our DFT code", "values": {"volume": 25.39, "a": 5.878}, "minus_measured": {"volume": 0.87, "a": 0.068}, "volume_above_measured_percent": 3.6, "vCPU_hours": 0.014, "longest_run": "Our DFT code, r²SCAN single point (2 atoms, 9×9×9 k-mesh): 4 s on 4 vCPUs (Intel Xeon)"}, {"method": "r²SCAN", "program": "VASP 6.6.1", "values": {"volume": 25.34, "a": 5.875}, "minus_measured": {"volume": 0.82, "a": 0.065}, "volume_above_measured_percent": 3.4}, {"method": "r²SCAN+D3", "program": "our DFT code", "values": {"volume": 25.01, "a": 5.848}, "minus_measured": {"volume": 0.49, "a": 0.038}, "volume_above_measured_percent": 2.0, "vCPU_hours": 0.027, "longest_run": "Our DFT code, r²SCAN+D3 relaxation (2 atoms, 6×6×6 k-mesh, 4 steps): 8 s on 4 vCPUs (Intel Xeon)"}, {"method": "r²SCAN+D4", "program": "our DFT code", "values": {"volume": 25.1, "a": 5.856}, "minus_measured": {"volume": 0.58, "a": 0.046}, "volume_above_measured_percent": 2.4, "vCPU_hours": 0.023, "longest_run": "Our DFT code, r²SCAN+D4 relaxation (2 atoms, 6×6×6 k-mesh, 4 steps): 7 s on 4 vCPUs (Intel Xeon)"}, {"method": "r²SCAN+rVV10", "program": "our DFT code", "values": {"volume": 25.04, "a": 5.851}, "minus_measured": {"volume": 0.52, "a": 0.041}, "volume_above_measured_percent": 2.1, "vCPU_hours": 0.04, "longest_run": "Our DFT code, r²SCAN+rVV10 relaxation (2 atoms, 6×6×6 k-mesh, 4 steps): 12 s on 4 vCPUs (Intel Xeon)"}, {"method": "SCAN", "program": "VASP 6.6.1", "values": {"volume": 25.15, "a": 5.859}, "minus_measured": {"volume": 0.63, "a": 0.049}, "volume_above_measured_percent": 2.6}, {"method": "r²SCAN, at 300 K with vibrations", "program": "Our DFT code; the learned potential PET-OMAD; the learned potential PET-MAD; the learned potential PET-OMat", "structure_from": "r²SCAN", "calculation": "quasi-harmonic phonons", "notes": ["Learned potentials only chose its wavevectors and screened its stability."], "values": {"volume": 25.52}, "details": {"volume": "and 25.39 without them"}, "minus_measured": {"volume": 1.0}, "vCPU_hours": 3.0, "longest_run": "Our DFT code, r²SCAN single point (12 atoms, 84 k-points): 92 s on 4 vCPUs (Intel Xeon)"}], "hybrid functionals": [{"method": "B3LYP", "program": "our DFT code", "values": {"volume": 26.64, "a": 5.974}, "minus_measured": {"volume": 2.12, "a": 0.164}, "volume_above_measured_percent": 8.7, "vCPU_hours": 0.078, "longest_run": "Our DFT code, B3LYP relaxation (2 atoms, 5×5×5 k-mesh, 3 steps): 7 s on 16 vCPUs (AMD EPYC)"}, {"method": "HSE06", "program": "our DFT code", "values": {"volume": 25.5, "a": 5.887}, "minus_measured": {"volume": 0.98, "a": 0.077}, "volume_above_measured_percent": 4.0, "vCPU_hours": 0.2, "longest_run": "Our DFT code, HSE06 relaxation (2 atoms, 5×5×5 k-mesh, 3 steps): 37 s on 16 vCPUs (AMD EPYC)"}, {"method": "HSE06+D3", "program": "our DFT code", "values": {"volume": 24.48, "a": 5.808}, "minus_measured": {"volume": -0.04, "a": -0.002}, "volume_above_measured_percent": -0.1, "vCPU_hours": 0.099, "longest_run": "Our DFT code, r²SCAN+rVV10 relaxation (2 atoms, 6×6×6 k-mesh, 4 steps): 12 s on 4 vCPUs (Intel Xeon)"}, {"method": "HSEsol", "program": "our DFT code", "values": {"volume": 24.61, "a": 5.818}, "minus_measured": {"volume": 0.09, "a": 0.008}, "volume_above_measured_percent": 0.4, "vCPU_hours": 0.11, "longest_run": "Our DFT code, HSEsol relaxation (2 atoms, 5×5×5 k-mesh, 4 steps): 16 s on 16 vCPUs (AMD EPYC)"}, {"method": "PBE0", "program": "our DFT code", "values": {"volume": 25.44, "a": 5.882}, "minus_measured": {"volume": 0.92, "a": 0.072}, "volume_above_measured_percent": 3.8, "vCPU_hours": 0.073, "longest_run": "Our DFT code, PBE0 relaxation (2 atoms, 5×5×5 k-mesh, 3 steps): 8 s on 16 vCPUs (AMD EPYC)"}, {"method": "r²SCAN0", "program": "our DFT code", "values": {"volume": 25.14, "a": 5.859}, "minus_measured": {"volume": 0.62, "a": 0.049}, "volume_above_measured_percent": 2.5, "vCPU_hours": 0.062, "longest_run": "Our DFT code, r²SCAN0 relaxation (2 atoms, 5×5×5 k-mesh, 3 steps): 7 s on 16 vCPUs (AMD EPYC)"}, {"method": "r²SCANh", "program": "our DFT code", "values": {"volume": 25.29, "a": 5.87}, "minus_measured": {"volume": 0.77, "a": 0.06}, "volume_above_measured_percent": 3.2, "vCPU_hours": 0.071, "longest_run": "Our DFT code, r²SCANh relaxation (2 atoms, 5×5×5 k-mesh, 3 steps): 8 s on 16 vCPUs (AMD EPYC)"}], "quantum Monte Carlo and coupled clusters": [{"method": "AFQMC", "program": "Our DFT code; VASP 6.6.1", "structure_from": "r²SCAN", "calculation": "AFQMC on the volume", "qualified_as": {"volume": "in a supercell of 8 atoms, carried to the infinite crystal by the RPA"}, "uncertainty_of_the_calculation": {"volume": 0.27}, "notes": ["Our DFT code calculated the energy by auxiliary-field quantum Monte Carlo (AFQMC) at 22.97, 25.39 and 28.06 Å³ per atom, in a supercell of 8 atoms at one k-point, with a basis made from PBEsol's orbitals. VASP carried it to the infinite crystal by the random-phase approximation (RPA) on Hartree–Fock orbitals."], "values": {"volume": 24.91}, "minus_measured": {"volume": 0.39}}]}}